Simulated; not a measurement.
{"formula": "Ni2P", "space_group": "P-62m", "property": "magnetic order and moments", "units": {}, "notes": ["The measured volume is a single paper's, mostly at room temperature, and other papers' can differ from it by 1 or 2%.", "The starting structure is a measured one from the Crystallography Open Database, with 9 atoms in the primitive cell.", "The ground states with a U are in PBE+U (U = 6.2 eV on Ni).", "Each ground state has the lowest of a few collinear magnetic orders, which needn't be the real crystal's.", "A method without structure_from relaxed the crystal itself. Its time sums all of its runs on this crystal, with any search of magnetic orders. A method with structure_from starts from that ground state, whose runs its time leaves out, and so does one with relaxed_again_from, which then relaxes the crystal by its own method. Runs on elements and free atoms, which many crystals share, are mostly left out too. Machines differ, so like runs' times can differ severalfold. K-points are counted before symmetry."], "measured": [{"quantity": "magnetic order", "value": "none", "conditions": "down to 2 K, by SQUID magnetometry", "source": "Zeppenfeld and Jeitschko, Journal of Physics and Chemistry of Solids, 1993"}], "calculated": {"the local density approximation": [{"method": "LDA, among collinear orders", "program": "our DFT code", "values": {"magnetic order": "none"}, "volume_above_measured_percent": -6.3, "vCPU_hours": 0.067, "longest_run": "Our DFT code, LDA single point with band energies (9 atoms, 588 k-points, bands at 209 k-points): 17 s on 4 vCPUs (AMD EPYC)"}], "GGAs": [{"method": "AM05, among collinear orders", "program": "VASP 6.6.1", "values": {"magnetic order": "none"}, "volume_above_measured_percent": -4.3}, {"method": "BLYP, among collinear orders", "program": "our DFT code", "values": {"magnetic order": "none"}, "volume_above_measured_percent": 6.7, "vCPU_hours": 0.18, "longest_run": "Our DFT code, BLYP single point (18 atoms, 180 k-points, spin-polarised, light settings): 27 s on 4 vCPUs (AMD EPYC)"}, {"method": "PBE, among collinear orders", "program": "VASP 6.6.1", "values": {"magnetic order": "none"}, "volume_above_measured_percent": 0.4}, {"method": "PBE, among collinear orders", "program": "our DFT code", "values": {"magnetic order": "none"}, "volume_above_measured_percent": 0.3, "vCPU_hours": 0.17, "longest_run": "Our DFT code, PBE single point (18 atoms, 198 k-points, spin-polarised, light settings): 23 s on 4 vCPUs (AMD EPYC)"}, {"method": "PBEsol, among collinear orders", "program": "our DFT code", "values": {"magnetic order": "none"}, "volume_above_measured_percent": -3.7, "vCPU_hours": 0.066, "longest_run": "Our DFT code, PBEsol single point with band energies (9 atoms, 588 k-points, bands at 209 k-points): 15 s on 4 vCPUs (AMD EPYC)"}, {"method": "PBEsol, among collinear orders", "program": "VASP 6.6.1", "values": {"magnetic order": "none"}, "volume_above_measured_percent": -3.6}, {"method": "revPBE, among collinear orders", "program": "our DFT code", "values": {"magnetic order": "none"}, "volume_above_measured_percent": 2.0, "vCPU_hours": 0.17, "longest_run": "Our DFT code, revPBE single point (18 atoms, 198 k-points, spin-polarised, light settings): 25 s on 4 vCPUs (AMD EPYC)"}, {"method": "RPBE, among collinear orders", "program": "our DFT code", "values": {"magnetic order": "none"}, "volume_above_measured_percent": 2.7, "vCPU_hours": 0.16, "longest_run": "Our DFT code, RPBE single point (18 atoms, 180 k-points, spin-polarised, light settings): 26 s on 4 vCPUs (AMD EPYC)"}], "GGAs with dispersion forces": [{"method": "BEEF-vdW, among collinear orders", "program": "VASP 6.6.1", "values": {"magnetic order": "none"}, "volume_above_measured_percent": 1.3}, {"method": "optB86b-vdW, among collinear orders", "program": "VASP 6.6.1", "values": {"magnetic order": "none"}, "volume_above_measured_percent": -1.2}, {"method": "optB88-vdW, among collinear orders", "program": "VASP 6.6.1", "values": {"magnetic order": "none"}, "volume_above_measured_percent": 1.1}, {"method": "PBE+D3, among collinear orders", "program": "our DFT code", "values": {"magnetic order": "none"}, "volume_above_measured_percent": -3.4, "vCPU_hours": 0.07, "longest_run": "Our DFT code, PBE+D3 single point with band energies (9 atoms, 588 k-points, bands at 209 k-points): 17 s on 4 vCPUs (AMD EPYC)"}, {"method": "rev-vdW-DF2, among collinear orders", "program": "VASP 6.6.1", "values": {"magnetic order": "none"}, "volume_above_measured_percent": -0.8}, {"method": "revPBE+D3, among collinear orders", "program": "our DFT code", "values": {"magnetic order": "none"}, "volume_above_measured_percent": -5.4, "vCPU_hours": 0.076, "longest_run": "Our DFT code, revPBE+D3 single point with band energies (9 atoms, 588 k-points, bands at 209 k-points): 16 s on 4 vCPUs (AMD EPYC)"}, {"method": "rVV10, among collinear orders", "program": "VASP 6.6.1", "values": {"magnetic order": "none"}, "volume_above_measured_percent": 2.5}, {"method": "vdW-DF-cx, among collinear orders", "program": "VASP 6.6.1", "values": {"magnetic order": "none"}, "volume_above_measured_percent": -2.6}, {"method": "vdW-DF2, among collinear orders", "program": "VASP 6.6.1", "values": {"magnetic order": "none"}, "volume_above_measured_percent": 10.3}, {"method": "vdW-DF3-opt2, among collinear orders", "program": "VASP 6.6.1", "values": {"magnetic order": "none"}, "volume_above_measured_percent": -1.1}], "meta-GGAs": [{"method": "LAK, among collinear orders", "program": "VASP 6.6.1", "values": {"magnetic order": "none"}, "volume_above_measured_percent": 0.7}, {"method": "MS2, among collinear orders", "program": "VASP 6.6.1", "values": {"magnetic order": "none"}, "volume_above_measured_percent": -3.6}, {"method": "OFR2, among collinear orders", "program": "VASP 6.6.1", "values": {"magnetic order": "none"}, "volume_above_measured_percent": -2.6}, {"method": "revTPSS, among collinear orders", "program": "VASP 6.6.1", "values": {"magnetic order": "none"}, "volume_above_measured_percent": -4.3}, {"method": "r²SCAN+D3, among collinear orders", "program": "our DFT code", "values": {"magnetic order": "none"}, "volume_above_measured_percent": -4.2, "vCPU_hours": 0.26, "longest_run": "Our DFT code, r²SCAN+D3 single point (9 atoms, 396 k-points, spin-polarised, light settings): 17 s on 4 vCPUs (AMD EPYC)"}, {"method": "r²SCAN+D4, among collinear orders", "program": "our DFT code", "values": {"magnetic order": "none"}, "volume_above_measured_percent": -3.5, "vCPU_hours": 0.27, "longest_run": "Our DFT code, r²SCAN+D4 single point (9 atoms, 396 k-points, spin-polarised, light settings): 20 s on 4 vCPUs (AMD EPYC)"}, {"method": "r²SCAN+rVV10, among collinear orders", "program": "our DFT code", "values": {"magnetic order": "none"}, "volume_above_measured_percent": -3.4, "vCPU_hours": 0.32, "longest_run": "Our DFT code, r²SCAN+rVV10 single point (9 atoms, 396 k-points, spin-polarised, light settings): 18 s on 4 vCPUs (AMD EPYC)"}, {"method": "r²SCAN, among collinear orders", "program": "our DFT code", "values": {"magnetic order": "none"}, "volume_above_measured_percent": -2.5, "vCPU_hours": 0.37, "longest_run": "Our DFT code, r²SCAN relaxation (9 atoms, 539 k-points, 6 steps): 27 s on 4 vCPUs (Intel Xeon Platinum 8259CL)"}, {"method": "r²SCAN, among collinear orders", "program": "VASP 6.6.1", "values": {"magnetic order": "none"}, "volume_above_measured_percent": -2.6}, {"method": "r²SCAN, among collinear orders", "program": "ABINIT 10.8.3", "values": {"magnetic order": "none"}, "volume_above_measured_percent": -2.0}, {"method": "r²SCAN-L, among collinear orders", "program": "VASP 6.6.1", "values": {"magnetic order": "none"}, "volume_above_measured_percent": -0.1}], "functionals with a Hubbard U": [{"method": "PBE+U, among collinear orders", "program": "our DFT code", "values": {"magnetic order": "ferrimagnetic"}, "volume_above_measured_percent": 8.5, "vCPU_hours": 4.3, "longest_run": "Our DFT code, PBE+U relaxation (18 atoms, 240 k-points, spin-polarised, 12 steps): 7.2 min on 16 vCPUs (Intel Xeon)"}], "hybrid functionals": [{"method": "B3LYP, among a few collinear orders from r²SCAN's search", "program": "our DFT code", "values": {"magnetic order": "none"}, "volume_above_measured_percent": 1.0, "vCPU_hours": 2.9, "longest_run": "Our DFT code, B3LYP relaxation (9 atoms, 200 k-points, 6 steps): 3.3 min on 16 vCPUs (AMD EPYC)"}, {"method": "HSE06+D3, among a few collinear orders from r²SCAN's search", "program": "our DFT code", "values": {"magnetic order": "none"}, "volume_above_measured_percent": -7.8, "vCPU_hours": 2.9, "longest_run": "Our DFT code, HSE06+D3 relaxation (9 atoms, 200 k-points, 6 steps): 4.5 min on 16 vCPUs (Intel Xeon)"}, {"method": "HSE06, among a few collinear orders from r²SCAN's search", "program": "our DFT code", "values": {"magnetic order": "none"}, "volume_above_measured_percent": -3.9, "vCPU_hours": 2.7, "longest_run": "Our DFT code, HSE06 relaxation (9 atoms, 200 k-points, 6 steps): 4.6 min on 16 vCPUs (Intel Xeon)"}, {"method": "HSEsol, among a few collinear orders from r²SCAN's search", "program": "our DFT code", "values": {"magnetic order": "none"}, "volume_above_measured_percent": -6.5, "vCPU_hours": 2.2, "longest_run": "Our DFT code, HSEsol single point (9 atoms, 200 k-points, spin-polarised): 2.5 min on 16 vCPUs (AMD EPYC)"}, {"method": "PBE0, among a few collinear orders from r²SCAN's search", "program": "our DFT code", "values": {"magnetic order": "none"}, "volume_above_measured_percent": -4.2, "vCPU_hours": 2.7, "longest_run": "Our DFT code, PBE0 single point (9 atoms, 200 k-points, spin-polarised): 3.1 min on 16 vCPUs (Intel Xeon)"}, {"method": "r²SCAN0, among a few collinear orders from r²SCAN's search", "program": "our DFT code", "qualified_as": {"magnetic order": "its energy against the other sort of order wasn't established"}, "values": {"magnetic order": "ferrimagnetic"}, "volume_above_measured_percent": -4.1, "vCPU_hours": 14, "longest_run": "Our DFT code, r²SCAN0 relaxation (9 atoms, 200 k-points, spin-polarised, 6 steps): 26 min on 16 vCPUs (Intel Xeon)"}, {"method": "r²SCANh, among a few collinear orders from r²SCAN's search", "program": "our DFT code", "values": {"magnetic order": "none"}, "volume_above_measured_percent": -4.0, "vCPU_hours": 2.5, "longest_run": "Our DFT code, r²SCANh relaxation (9 atoms, 200 k-points, 6 steps): 3.2 min on 16 vCPUs (AMD EPYC)"}]}, "without_a_value": [{"methods": ["SCAN in VASP"], "why": "Our set-up doesn't run it."}]}